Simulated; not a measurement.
{"formula": "NaGe3P3", "space_group": "Pmc2_1", "property": "cell", "units": {"volume": "Å³ per atom", "a": "Å", "b": "Å", "c": "Å"}, "notes": ["The measured volume is a single paper's, mostly at room temperature, and other papers' can differ from it by 1 or 2%.", "A calculated cell leaves out zero-point and thermal expansion, unless its method names them.", "The starting structure is a measured one from the Crystallography Open Database, with 14 atoms in the primitive cell.", "A method without structure_from relaxed the crystal itself. Its time sums all of its runs on this crystal, with any search of magnetic orders. A method with structure_from starts from that ground state, whose runs its time leaves out, and so does one with relaxed_again_from, which then relaxes the crystal by its own method. Runs on elements and free atoms, which many crystals share, are mostly left out too. Machines differ, so like runs' times can differ severalfold. K-points are counted before symmetry."], "measured": [{"quantity": "volume", "value": 22.51, "conditions": "at 93 K", "source": "Feng et al., Dalton Transactions, 2011; COD 7017702"}, {"quantity": "a", "value": 3.628, "conditions": "at 93 K", "source": "Feng et al., Dalton Transactions, 2011; COD 7017702"}, {"quantity": "b", "value": 8.407, "conditions": "at 93 K", "source": "Feng et al., Dalton Transactions, 2011; COD 7017702"}, {"quantity": "c", "value": 10.332, "conditions": "at 93 K", "source": "Feng et al., Dalton Transactions, 2011; COD 7017702"}], "calculated": {"the local density approximation": [{"method": "LDA", "program": "our DFT code", "values": {"volume": 21.35, "a": 3.585, "b": 8.177, "c": 10.194}, "minus_measured": {"volume": -1.16, "a": -0.043, "b": -0.23, "c": -0.138}, "volume_above_measured_percent": -5.2, "vCPU_hours": 0.34, "longest_run": "Our DFT code, LDA relaxation (14 atoms, 40 k-points, 9 steps): 90 s on 4 vCPUs (Intel Xeon)"}], "GGAs": [{"method": "AM05", "program": "VASP 6.6.1", "values": {"volume": 22.74, "a": 3.614, "b": 8.464, "c": 10.405}, "minus_measured": {"volume": 0.23, "a": -0.014, "b": 0.057, "c": 0.073}, "volume_above_measured_percent": 1.0}, {"method": "BLYP", "program": "our DFT code", "values": {"volume": 25.26, "a": 3.739, "b": 8.58, "c": 11.026}, "minus_measured": {"volume": 2.75, "a": 0.111, "b": 0.173, "c": 0.694}, "volume_above_measured_percent": 12.2, "vCPU_hours": 0.33, "longest_run": "Our DFT code, BLYP relaxation (14 atoms, 32 k-points, 10 steps): 88 s on 4 vCPUs (Intel Xeon)"}, {"method": "PBE", "program": "VASP 6.6.1", "values": {"volume": 23.43, "a": 3.661, "b": 8.511, "c": 10.528}, "minus_measured": {"volume": 0.92, "a": 0.033, "b": 0.104, "c": 0.196}, "volume_above_measured_percent": 4.1}, {"method": "PBE", "program": "our DFT code", "values": {"volume": 23.43, "a": 3.661, "b": 8.503, "c": 10.536}, "minus_measured": {"volume": 0.92, "a": 0.033, "b": 0.096, "c": 0.204}, "volume_above_measured_percent": 4.1, "vCPU_hours": 0.31, "longest_run": "Our DFT code, PBE single point with band energies (14 atoms, 32 k-points, bands at 71 k-points): 84 s on 4 vCPUs (Intel Xeon)"}, {"method": "PBEsol", "program": "our DFT code", "values": {"volume": 22.26, "a": 3.613, "b": 8.363, "c": 10.314}, "minus_measured": {"volume": -0.25, "a": -0.015, "b": -0.044, "c": -0.018}, "volume_above_measured_percent": -1.1, "vCPU_hours": 0.33, "longest_run": "Our DFT code, PBEsol relaxation (14 atoms, 32 k-points, 10 steps): 78 s on 4 vCPUs (Intel Xeon)"}, {"method": "PBEsol", "program": "VASP 6.6.1", "values": {"volume": 22.27, "a": 3.612, "b": 8.374, "c": 10.308}, "minus_measured": {"volume": -0.24, "a": -0.016, "b": -0.033, "c": -0.024}, "volume_above_measured_percent": -1.1}, {"method": "revPBE", "program": "our DFT code", "values": {"volume": 24.4, "a": 3.686, "b": 8.644, "c": 10.719}, "minus_measured": {"volume": 1.89, "a": 0.058, "b": 0.237, "c": 0.387}, "volume_above_measured_percent": 8.4, "vCPU_hours": 0.33, "longest_run": "Our DFT code, revPBE single point with band energies (14 atoms, 36 k-points, bands at 72 k-points): 98 s on 4 vCPUs (Intel Xeon)"}, {"method": "RPBE", "program": "our DFT code", "values": {"volume": 24.63, "a": 3.695, "b": 8.657, "c": 10.781}, "minus_measured": {"volume": 2.12, "a": 0.067, "b": 0.25, "c": 0.449}, "volume_above_measured_percent": 9.4, "vCPU_hours": 0.36, "longest_run": "Our DFT code, RPBE single point with band energies (14 atoms, 36 k-points, bands at 72 k-points): 96 s on 4 vCPUs (Intel Xeon)"}], "GGAs with dispersion forces": [{"method": "BEEF-vdW", "program": "VASP 6.6.1", "values": {"volume": 23.49, "a": 3.675, "b": 8.469, "c": 10.564}, "minus_measured": {"volume": 0.98, "a": 0.047, "b": 0.062, "c": 0.232}, "volume_above_measured_percent": 4.3}, {"method": "optB86b-vdW", "program": "VASP 6.6.1", "values": {"volume": 22.5, "a": 3.64, "b": 8.341, "c": 10.374}, "minus_measured": {"volume": -0.01, "a": 0.012, "b": -0.066, "c": 0.042}, "volume_above_measured_percent": -0.1}, {"method": "optB88-vdW", "program": "VASP 6.6.1", "values": {"volume": 22.88, "a": 3.664, "b": 8.36, "c": 10.454}, "minus_measured": {"volume": 0.37, "a": 0.036, "b": -0.047, "c": 0.122}, "volume_above_measured_percent": 1.6}, {"method": "PBE+D3", "program": "our DFT code", "values": {"volume": 21.8, "a": 3.621, "b": 8.215, "c": 10.262}, "minus_measured": {"volume": -0.71, "a": -0.007, "b": -0.192, "c": -0.07}, "volume_above_measured_percent": -3.1, "vCPU_hours": 0.29, "longest_run": "Our DFT code, PBE+D3 relaxation (14 atoms, 32 k-points, 9 steps): 54 s on 4 vCPUs (Intel Xeon)"}, {"method": "rev-vdW-DF2", "program": "VASP 6.6.1", "values": {"volume": 22.61, "a": 3.643, "b": 8.365, "c": 10.388}, "minus_measured": {"volume": 0.1, "a": 0.015, "b": -0.042, "c": 0.056}, "volume_above_measured_percent": 0.5}, {"method": "revPBE+D3", "program": "our DFT code", "values": {"volume": 21.15, "a": 3.605, "b": 8.099, "c": 10.144}, "minus_measured": {"volume": -1.36, "a": -0.023, "b": -0.308, "c": -0.188}, "volume_above_measured_percent": -6.0, "vCPU_hours": 0.3, "longest_run": "Our DFT code, revPBE+D3 relaxation (14 atoms, 32 k-points, 9 steps): 69 s on 4 vCPUs (Intel Xeon)"}, {"method": "rVV10", "program": "VASP 6.6.1", "values": {"volume": 23.09, "a": 3.688, "b": 8.352, "c": 10.496}, "minus_measured": {"volume": 0.58, "a": 0.06, "b": -0.055, "c": 0.164}, "volume_above_measured_percent": 2.6}, {"method": "vdW-DF-cx", "program": "VASP 6.6.1", "values": {"volume": 22.37, "a": 3.624, "b": 8.369, "c": 10.326}, "minus_measured": {"volume": -0.14, "a": -0.004, "b": -0.038, "c": -0.006}, "volume_above_measured_percent": -0.6}, {"method": "vdW-DF2", "program": "VASP 6.6.1", "values": {"volume": 24.87, "a": 3.771, "b": 8.559, "c": 10.789}, "minus_measured": {"volume": 2.36, "a": 0.143, "b": 0.152, "c": 0.457}, "volume_above_measured_percent": 10.5}, {"method": "vdW-DF3-opt2", "program": "VASP 6.6.1", "values": {"volume": 22.44, "a": 3.639, "b": 8.326, "c": 10.368}, "minus_measured": {"volume": -0.07, "a": 0.011, "b": -0.081, "c": 0.036}, "volume_above_measured_percent": -0.3}], "meta-GGAs": [{"method": "LAK", "program": "VASP 6.6.1", "values": {"volume": 23.43, "a": 3.675, "b": 8.437, "c": 10.577}, "minus_measured": {"volume": 0.92, "a": 0.047, "b": 0.03, "c": 0.245}, "volume_above_measured_percent": 4.1}, {"method": "MS2", "program": "VASP 6.6.1", "values": {"volume": 22.47, "a": 3.604, "b": 8.419, "c": 10.368}, "minus_measured": {"volume": -0.04, "a": -0.024, "b": 0.012, "c": 0.036}, "volume_above_measured_percent": -0.2}, {"method": "OFR2", "program": "VASP 6.6.1", "values": {"volume": 22.19, "a": 3.612, "b": 8.327, "c": 10.328}, "minus_measured": {"volume": -0.32, "a": -0.016, "b": -0.08, "c": -0.004}, "volume_above_measured_percent": -1.4}, {"method": "revTPSS", "program": "VASP 6.6.1", "values": {"volume": 22.65, "a": 3.616, "b": 8.467, "c": 10.357}, "minus_measured": {"volume": 0.14, "a": -0.012, "b": 0.06, "c": 0.025}, "volume_above_measured_percent": 0.6}, {"method": "r²SCAN", "program": "our DFT code", "values": {"volume": 22.78, "a": 3.63, "b": 8.412, "c": 10.444}, "minus_measured": {"volume": 0.27, "a": 0.002, "b": 0.005, "c": 0.112}, "volume_above_measured_percent": 1.2, "vCPU_hours": 0.21, "longest_run": "Our DFT code, r²SCAN single point with band energies (14 atoms, 32 k-points, bands at 71 k-points): 51 s on 4 vCPUs (Intel Xeon Platinum 8488C)"}, {"method": "r²SCAN", "program": "VASP 6.6.1", "values": {"volume": 22.74, "a": 3.63, "b": 8.398, "c": 10.441}, "minus_measured": {"volume": 0.23, "a": 0.002, "b": -0.009, "c": 0.109}, "volume_above_measured_percent": 1.0}, {"method": "r²SCAN", "program": "ABINIT 10.8.3", "values": {"volume": 22.84, "a": 3.633, "b": 8.423, "c": 10.448}, "minus_measured": {"volume": 0.33, "a": 0.005, "b": 0.016, "c": 0.116}, "volume_above_measured_percent": 1.5}, {"method": "r²SCAN+D3", "program": "our DFT code", "values": {"volume": 22.08, "a": 3.613, "b": 8.279, "c": 10.333}, "minus_measured": {"volume": -0.43, "a": -0.015, "b": -0.128, "c": 0.001}, "volume_above_measured_percent": -1.9, "vCPU_hours": 0.33, "longest_run": "Our DFT code, r²SCAN+D3 relaxation (14 atoms, 32 k-points, 9 steps): 89 s on 4 vCPUs (Intel Xeon)"}, {"method": "r²SCAN+D4", "program": "our DFT code", "values": {"volume": 22.34, "a": 3.619, "b": 8.332, "c": 10.374}, "minus_measured": {"volume": -0.17, "a": -0.009, "b": -0.075, "c": 0.042}, "volume_above_measured_percent": -0.7, "vCPU_hours": 0.32, "longest_run": "Our DFT code, r²SCAN+D4 relaxation (14 atoms, 32 k-points, 7 steps): 74 s on 4 vCPUs (Intel Xeon)"}, {"method": "r²SCAN+rVV10", "program": "our DFT code", "values": {"volume": 22.27, "a": 3.618, "b": 8.32, "c": 10.356}, "minus_measured": {"volume": -0.24, "a": -0.01, "b": -0.087, "c": 0.024}, "volume_above_measured_percent": -1.1, "vCPU_hours": 0.35, "longest_run": "Our DFT code, r²SCAN+rVV10 single point (14 atoms, 120 k-points): 62 s on 4 vCPUs (Intel Xeon)"}, {"method": "r²SCAN-L", "program": "VASP 6.6.1", "values": {"volume": 22.66, "a": 3.63, "b": 8.381, "c": 10.428}, "minus_measured": {"volume": 0.15, "a": 0.002, "b": -0.026, "c": 0.096}, "volume_above_measured_percent": 0.7}, {"method": "SCAN", "program": "VASP 6.6.1", "values": {"volume": 22.55, "a": 3.626, "b": 8.364, "c": 10.412}, "minus_measured": {"volume": 0.04, "a": -0.002, "b": -0.043, "c": 0.08}, "volume_above_measured_percent": 0.2}], "hybrid functionals": [{"method": "B3LYP", "program": "our DFT code", "values": {"volume": 24.25, "a": 3.685, "b": 8.547, "c": 10.781}, "minus_measured": {"volume": 1.74, "a": 0.057, "b": 0.14, "c": 0.449}, "volume_above_measured_percent": 7.7, "vCPU_hours": 1.4, "longest_run": "Our DFT code, B3LYP relaxation (14 atoms, 20 k-points, 9 steps): 86 s on 16 vCPUs (Intel Xeon)"}, {"method": "HSE06", "program": "our DFT code", "values": {"volume": 22.92, "a": 3.624, "b": 8.465, "c": 10.459}, "minus_measured": {"volume": 0.41, "a": -0.004, "b": 0.058, "c": 0.127}, "volume_above_measured_percent": 1.8, "vCPU_hours": 1.0, "longest_run": "Our DFT code, r²SCAN relaxation (14 atoms, 20 k-points, 7 steps): 62 s on 4 vCPUs (Intel Xeon)"}, {"method": "HSE06", "program": "VASP 6.6.1", "values": {"volume": 22.88, "a": 3.625, "b": 8.46, "c": 10.445}, "minus_measured": {"volume": 0.37, "a": -0.003, "b": 0.053, "c": 0.113}, "volume_above_measured_percent": 1.7}, {"method": "HSE06+D3", "program": "our DFT code", "values": {"volume": 21.12, "a": 3.582, "b": 8.12, "c": 10.164}, "minus_measured": {"volume": -1.39, "a": -0.046, "b": -0.287, "c": -0.168}, "volume_above_measured_percent": -6.2, "vCPU_hours": 1.2, "longest_run": "Our DFT code, r²SCAN+rVV10 single point (14 atoms, 120 k-points): 62 s on 4 vCPUs (Intel Xeon)"}, {"method": "HSEsol", "program": "our DFT code", "values": {"volume": 22.2, "a": 3.596, "b": 8.362, "c": 10.338}, "minus_measured": {"volume": -0.31, "a": -0.032, "b": -0.045, "c": 0.006}, "volume_above_measured_percent": -1.4, "vCPU_hours": 2.7, "longest_run": "Our DFT code, HSEsol relaxation (14 atoms, 20 k-points, 5 steps): 4.1 min on 16 vCPUs (Intel Xeon)"}, {"method": "PBE0", "program": "our DFT code", "values": {"volume": 22.85, "a": 3.621, "b": 8.448, "c": 10.456}, "minus_measured": {"volume": 0.34, "a": -0.007, "b": 0.041, "c": 0.124}, "volume_above_measured_percent": 1.5, "vCPU_hours": 1.1, "longest_run": "Our DFT code, PBE0 single point with band energies (14 atoms, 48 k-points, bands at 4 k-points): 68 s on 16 vCPUs (Intel Xeon)"}, {"method": "r²SCAN0", "program": "our DFT code", "values": {"volume": 22.55, "a": 3.607, "b": 8.409, "c": 10.409}, "minus_measured": {"volume": 0.04, "a": -0.021, "b": 0.002, "c": 0.077}, "volume_above_measured_percent": 0.2, "vCPU_hours": 1.6, "longest_run": "Our DFT code, r²SCAN0 single point with band energies (14 atoms, 48 k-points, bands at 3 k-points): 87 s on 16 vCPUs (Intel Xeon)"}, {"method": "r²SCANh", "program": "our DFT code", "values": {"volume": 22.67, "a": 3.62, "b": 8.413, "c": 10.422}, "minus_measured": {"volume": 0.16, "a": -0.008, "b": 0.006, "c": 0.09}, "volume_above_measured_percent": 0.7, "vCPU_hours": 1.2, "longest_run": "Our DFT code, r²SCANh relaxation (14 atoms, 20 k-points, 5 steps): 56 s on 16 vCPUs (Intel Xeon)"}]}}